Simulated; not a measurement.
{"formula": "ZnS", "space_group": "F-43m", "property": "formation and cohesive energy", "units": {"formation energy": "eV per atom", "cohesive energy": "eV per atom"}, "notes": ["A measured enthalpy of formation is usually for about 298 K, and from the elements in their standard states. It includes zero-point motion and the heat that the compound and its elements take up from 0 K, which a calculated formation energy leaves out.", "The measured volume is a single paper's, mostly at room temperature, and other papers' can differ from it by 1 or 2%.", "The starting structure is a measured one from the Crystallography Open Database, with 2 atoms in the primitive cell.", "A method without structure_from relaxed the crystal itself. Its time sums all of its runs on this crystal, with any search of magnetic orders. A method with structure_from starts from that ground state, whose runs its time leaves out, and so does one with relaxed_again_from, which then relaxes the crystal by its own method. Runs on elements and free atoms, which many crystals share, are mostly left out too. Machines differ, so like runs' times can differ severalfold. K-points are counted before symmetry."], "measured": [{"quantity": "enthalpy of formation", "value": -1.07, "conditions": "give or take 0.021, at 298 K, by oxide melt solution calorimetry, taken here to be of the form with space group F-43m", "source": "Deore and Navrotsky, American Mineralogist, 2006"}, {"quantity": "cohesive energy", "value": 3.18, "conditions": "as an enthalpy, which we made from the first enthalpy of formation above and the elements' measured enthalpies of atomisation at 298 K", "source": "for the elements, Cox et al., CODATA Key Values for Thermodynamics, 1989", "remark": "Vibrations, and the free atoms' spin–orbit coupling, usually put such a value below the cohesive energy that is calculated without them, most of all with light or with heavy elements."}], "calculated": {"learned potentials": [{"method": "MACE-MPA-0 (a learned potential that was trained on PBE), at its own relaxed structure and not DFT's", "program": "UPET 0.3.1; MACE 0.3.16; ASE 3.30", "values": {"formation energy": -0.809}, "minus_measured": {"formation energy": 0.261}, "vCPU_hours": 0.32, "longest_run": "The learned potentials MACE-MPA-0, PET-MAD, PET-OMat and PET-OMATPES, relaxation in each (32 atoms): 1.9 min on 4 vCPUs (AMD EPYC)", "time_is_shared_with": ["PET-MAD", "PET-OMATPES", "PET-OMat"]}, {"method": "PET-MAD (a learned potential that was trained on r²SCAN), at its own relaxed structure and not DFT's", "program": "UPET 0.3.1; MACE 0.3.16; ASE 3.30", "values": {"formation energy": -0.996}, "minus_measured": {"formation energy": 0.074}, "vCPU_hours": 0.32, "longest_run": "The learned potentials MACE-MPA-0, PET-MAD, PET-OMat and PET-OMATPES, relaxation in each (32 atoms): 1.9 min on 4 vCPUs (AMD EPYC)", "time_is_shared_with": ["PET-OMATPES", "PET-OMat", "MACE-MPA-0"]}, {"method": "PET-OMat (a learned potential that was trained on PBE), at its own relaxed structure and not DFT's", "program": "UPET 0.3.1; MACE 0.3.16; ASE 3.30", "values": {"formation energy": -0.806}, "minus_measured": {"formation energy": 0.264}, "vCPU_hours": 0.32, "longest_run": "The learned potentials MACE-MPA-0, PET-MAD, PET-OMat and PET-OMATPES, relaxation in each (32 atoms): 1.9 min on 4 vCPUs (AMD EPYC)", "time_is_shared_with": ["PET-MAD", "PET-OMATPES", "MACE-MPA-0"]}, {"method": "PET-OMATPES (a learned potential that was trained on r²SCAN), at its own relaxed structure and not DFT's", "program": "UPET 0.3.1; MACE 0.3.16; ASE 3.30", "values": {"formation energy": -0.976}, "minus_measured": {"formation energy": 0.094}, "vCPU_hours": 0.32, "longest_run": "The learned potentials MACE-MPA-0, PET-MAD, PET-OMat and PET-OMATPES, relaxation in each (32 atoms): 1.9 min on 4 vCPUs (AMD EPYC)", "time_is_shared_with": ["PET-MAD", "PET-OMat", "MACE-MPA-0"]}], "the local density approximation": [{"method": "LDA", "program": "our DFT code", "notes": ["Its PAW files were made for PBE, and in tests two programs' LDA formation energies typically differed by 0.01 eV per atom, and by 0.02 in oxides."], "values": {"formation energy": -0.846}, "minus_measured": {"formation energy": 0.224}, "volume_above_measured_percent": -6.1, "vCPU_hours": 0.017, "longest_run": "Our DFT code, LDA relaxation (2 atoms, 6×6×6 k-mesh, 4 steps): 5 s on 4 vCPUs (Intel Xeon)"}], "GGAs": [{"method": "BLYP", "program": "our DFT code", "values": {"formation energy": -0.88}, "minus_measured": {"formation energy": 0.19}, "volume_above_measured_percent": 7.5, "vCPU_hours": 0.012, "longest_run": "Our DFT code, BLYP relaxation (2 atoms, 6×6×6 k-mesh, 5 steps): 3 s on 4 vCPUs (Intel Xeon)"}, {"method": "PBE", "program": "VASP 6.6.1", "values": {"formation energy": -0.817}, "minus_measured": {"formation energy": 0.253}, "volume_above_measured_percent": 2.0}, {"method": "PBE", "program": "our DFT code", "values": {"formation energy": -0.823}, "minus_measured": {"formation energy": 0.247}, "volume_above_measured_percent": 1.9, "vCPU_hours": 0.022, "longest_run": "Our DFT code, PBE relaxation (2 atoms, 6×6×6 k-mesh, 5 steps): 10 s on 4 vCPUs (Intel Xeon)"}, {"method": "PBEsol", "program": "our DFT code", "values": {"formation energy": -0.822}, "minus_measured": {"formation energy": 0.248}, "volume_above_measured_percent": -2.9, "vCPU_hours": 0.019, "longest_run": "Our DFT code, PBEsol relaxation (2 atoms, 6×6×6 k-mesh, 4 steps): 8 s on 4 vCPUs (Intel Xeon)"}, {"method": "PBEsol", "program": "VASP 6.6.1", "values": {"formation energy": -0.819}, "minus_measured": {"formation energy": 0.251}, "volume_above_measured_percent": -2.9}, {"method": "revPBE", "program": "our DFT code", "values": {"formation energy": -0.784}, "minus_measured": {"formation energy": 0.286}, "volume_above_measured_percent": 4.7, "vCPU_hours": 0.021, "longest_run": "Our DFT code, revPBE relaxation (2 atoms, 6×6×6 k-mesh, 5 steps): 8 s on 4 vCPUs (Intel Xeon)"}, {"method": "RPBE", "program": "our DFT code", "values": {"formation energy": -0.783}, "minus_measured": {"formation energy": 0.287}, "volume_above_measured_percent": 5.8, "vCPU_hours": 0.021, "longest_run": "Our DFT code, RPBE relaxation (2 atoms, 6×6×6 k-mesh, 5 steps): 5 s on 4 vCPUs (Intel Xeon)"}], "GGAs with dispersion forces": [{"method": "BEEF-vdW", "program": "VASP 6.6.1", "values": {"formation energy": -0.845}, "minus_measured": {"formation energy": 0.225}, "volume_above_measured_percent": 3.5}, {"method": "optB86b-vdW", "program": "VASP 6.6.1", "values": {"formation energy": -0.85}, "minus_measured": {"formation energy": 0.22}, "volume_above_measured_percent": -0.3}, {"method": "optB88-vdW", "program": "VASP 6.6.1", "values": {"formation energy": -0.89}, "minus_measured": {"formation energy": 0.18}, "volume_above_measured_percent": 1.3}, {"method": "PBE+D3", "program": "our DFT code", "values": {"formation energy": -0.823}, "minus_measured": {"formation energy": 0.247}, "volume_above_measured_percent": -1.8, "vCPU_hours": 0.018, "longest_run": "Our DFT code, PBE+D3 single point (2 atoms, 6×6×6 k-mesh, spin-polarised): 4 s on 4 vCPUs (Intel Xeon)"}, {"method": "rev-vdW-DF2", "program": "VASP 6.6.1", "values": {"formation energy": -0.857}, "minus_measured": {"formation energy": 0.213}, "volume_above_measured_percent": 0.1}, {"method": "revPBE+D3", "program": "our DFT code", "values": {"formation energy": -0.804}, "minus_measured": {"formation energy": 0.266}, "volume_above_measured_percent": -3.2, "vCPU_hours": 0.019, "longest_run": "Our DFT code, revPBE+D3 relaxation (2 atoms, 6×6×6 k-mesh, 5 steps): 7 s on 4 vCPUs (Intel Xeon)"}, {"method": "rVV10", "program": "VASP 6.6.1", "values": {"formation energy": -0.86}, "minus_measured": {"formation energy": 0.21}, "volume_above_measured_percent": 2.7}, {"method": "vdW-DF-cx", "program": "VASP 6.6.1", "values": {"formation energy": -0.83}, "minus_measured": {"formation energy": 0.24}, "volume_above_measured_percent": -2.0}, {"method": "vdW-DF2", "program": "VASP 6.6.1", "values": {"formation energy": -0.919}, "minus_measured": {"formation energy": 0.151}, "volume_above_measured_percent": 9.5}, {"method": "vdW-DF3-opt2", "program": "VASP 6.6.1", "values": {"formation energy": -0.857}, "minus_measured": {"formation energy": 0.213}, "volume_above_measured_percent": -0.5}, {"method": "BEEF-vdW, with its ensemble's spread", "program": "VASP 6.6.1", "relaxed_again_from": "r²SCAN", "uncertainty_of_the_calculation": {"formation energy": 0.1}, "values": {"formation energy": -0.845}, "minus_measured": {"formation energy": 0.225}}], "meta-GGAs": [{"method": "LAK", "program": "VASP 6.6.1", "values": {"formation energy": -1.085}, "minus_measured": {"formation energy": -0.015}, "volume_above_measured_percent": 2.6}, {"method": "MS2", "program": "VASP 6.6.1", "values": {"formation energy": -0.806}, "minus_measured": {"formation energy": 0.264}, "volume_above_measured_percent": -1.6}, {"method": "OFR2", "program": "VASP 6.6.1", "notes": ["In our tests this functional took one or more elements, which it isn't run on, to energies that seem too low by over 0.1 eV per atom. A compound could do the same."], "values": {"formation energy": -0.877}, "minus_measured": {"formation energy": 0.193}, "volume_above_measured_percent": -2.9}, {"method": "revTPSS", "program": "VASP 6.6.1", "notes": ["In our tests this functional took one or more elements, which it isn't run on, to energies that seem too low by over 0.1 eV per atom. A compound could do the same."], "values": {"formation energy": -0.719}, "minus_measured": {"formation energy": 0.351}, "volume_above_measured_percent": 0.2}, {"method": "r²SCAN", "program": "our DFT code", "values": {"formation energy": -0.982, "cohesive energy": 3.19}, "minus_measured": {"formation energy": 0.088, "cohesive energy": 0.01}, "volume_above_measured_percent": -1.1, "vCPU_hours": 0.011, "longest_run": "Our DFT code, r²SCAN relaxation (2 atoms, 6×6×6 k-mesh, 4 steps): 3 s on 4 vCPUs (Intel Xeon)"}, {"method": "r²SCAN", "program": "VASP 6.6.1", "values": {"formation energy": -0.984, "cohesive energy": 3.18}, "minus_measured": {"formation energy": 0.086, "cohesive energy": 0.0}, "volume_above_measured_percent": -1.0}, {"method": "r²SCAN", "program": "ABINIT 10.8.3", "values": {"formation energy": -0.986}, "minus_measured": {"formation energy": 0.084}, "volume_above_measured_percent": -0.9}, {"method": "r²SCAN+D3", "program": "our DFT code", "values": {"formation energy": -0.974}, "minus_measured": {"formation energy": 0.096}, "volume_above_measured_percent": -2.6, "vCPU_hours": 0.033, "longest_run": "Our DFT code, r²SCAN+D3 relaxation (2 atoms, 6×6×6 k-mesh, 4 steps): 9 s on 4 vCPUs (Intel Xeon)"}, {"method": "r²SCAN+D4", "program": "our DFT code", "values": {"formation energy": -0.989}, "minus_measured": {"formation energy": 0.081}, "volume_above_measured_percent": -2.2, "vCPU_hours": 0.03, "longest_run": "Our DFT code, r²SCAN+D4 single point (2 atoms, 6×6×6 k-mesh, spin-polarised): 8 s on 4 vCPUs (Intel Xeon)"}, {"method": "r²SCAN+rVV10", "program": "our DFT code", "values": {"formation energy": -0.973, "cohesive energy": 3.35}, "minus_measured": {"formation energy": 0.097, "cohesive energy": 0.17}, "volume_above_measured_percent": -2.2, "vCPU_hours": 0.036, "longest_run": "Our DFT code, r²SCAN+rVV10 relaxation (2 atoms, 6×6×6 k-mesh, 4 steps): 10 s on 4 vCPUs (Intel Xeon)"}, {"method": "r²SCAN-L", "program": "VASP 6.6.1", "notes": ["In our tests this functional took one or more elements, which it isn't run on, to energies that seem too low by over 0.1 eV per atom. A compound could do the same."], "values": {"formation energy": -0.936}, "minus_measured": {"formation energy": 0.134}, "volume_above_measured_percent": -0.6}, {"method": "SCAN", "program": "VASP 6.6.1", "values": {"formation energy": -0.951}, "minus_measured": {"formation energy": 0.119}, "volume_above_measured_percent": -2.0}], "hybrid functionals": [{"method": "B3LYP", "program": "our DFT code", "values": {"formation energy": -1.023}, "minus_measured": {"formation energy": 0.047}, "volume_above_measured_percent": 4.9, "vCPU_hours": 0.25, "longest_run": "Our DFT code, B3LYP relaxation (2 atoms, 5×5×5 k-mesh, 5 steps): 48 s on 16 vCPUs (Intel Xeon)"}, {"method": "HSE06", "program": "our DFT code", "values": {"formation energy": -0.972}, "minus_measured": {"formation energy": 0.098}, "volume_above_measured_percent": 0.9, "vCPU_hours": 0.083, "longest_run": "Our DFT code, HSE06 relaxation (2 atoms, 5×5×5 k-mesh, 4 steps): 9 s on 16 vCPUs (Intel Xeon)"}, {"method": "HSE06", "program": "VASP 6.6.1", "values": {"formation energy": -0.959}, "minus_measured": {"formation energy": 0.111}, "volume_above_measured_percent": 1.0}, {"method": "HSE06+D3", "program": "our DFT code", "values": {"formation energy": -0.964}, "minus_measured": {"formation energy": 0.106}, "volume_above_measured_percent": -2.7, "vCPU_hours": 0.14, "longest_run": "Our DFT code, HSE06+D3 relaxation (2 atoms, 5×5×5 k-mesh, 4 steps): 18 s on 16 vCPUs (Intel Xeon)"}, {"method": "HSEsol", "program": "our DFT code", "values": {"formation energy": -0.976}, "minus_measured": {"formation energy": 0.094}, "volume_above_measured_percent": -2.4, "vCPU_hours": 0.22, "longest_run": "Our DFT code, HSEsol relaxation (2 atoms, 5×5×5 k-mesh, 4 steps): 36 s on 16 vCPUs (Intel Xeon)"}, {"method": "PBE0", "program": "our DFT code", "values": {"formation energy": -0.982}, "minus_measured": {"formation energy": 0.088}, "volume_above_measured_percent": 0.6, "vCPU_hours": 0.072, "longest_run": "Our DFT code, PBE0 relaxation (2 atoms, 5×5×5 k-mesh, 4 steps): 9 s on 16 vCPUs (Intel Xeon)"}, {"method": "r²SCAN0", "program": "our DFT code", "values": {"formation energy": -1.089}, "minus_measured": {"formation energy": -0.019}, "volume_above_measured_percent": -0.9, "vCPU_hours": 0.14, "longest_run": "Our DFT code, r²SCAN0 relaxation (2 atoms, 5×5×5 k-mesh, 3 steps): 20 s on 16 vCPUs (Intel Xeon)"}, {"method": "r²SCANh", "program": "our DFT code", "values": {"formation energy": -1.027}, "minus_measured": {"formation energy": 0.043}, "volume_above_measured_percent": -1.0, "vCPU_hours": 0.094, "longest_run": "Our DFT code, r²SCANh relaxation (2 atoms, 5×5×5 k-mesh, 3 steps): 13 s on 16 vCPUs (Intel Xeon)"}], "the RPA": [{"method": "RPA", "program": "VASP 6.6.1", "structure_from": "r²SCAN", "uncertainty_of_the_calculation": {"formation energy": 0.03, "cohesive energy": 0.07}, "notes": ["The RPA's orbitals, r²SCAN's and not PBEsol's, were chosen here partly because they matched measured energies and volumes slightly better, in tests that may have included this crystal."], "values": {"formation energy": -1.03, "cohesive energy": 2.95}, "minus_measured": {"formation energy": 0.04, "cohesive energy": -0.23}}], "quantum Monte Carlo and coupled clusters": [{"method": "AFQMC", "program": "Our DFT code; VASP 6.6.1", "structure_from": "r²SCAN", "uncertainty_of_the_calculation": {"cohesive energy": 0.06}, "notes": ["Our DFT code calculated the energy by auxiliary-field quantum Monte Carlo (AFQMC) for the structure that r²SCAN relaxed, in a supercell of 8 atoms at one k-point, with a basis made from PBEsol's orbitals. VASP carried it to the infinite crystal by the random-phase approximation (RPA) on Hartree–Fock orbitals."], "values": {"cohesive energy": 3.21}, "minus_measured": {"cohesive energy": 0.03}}, {"method": "diffusion Monte Carlo", "program": "QMCPACK 4.4.0; Quantum ESPRESSO 7.5", "structure_from": "r²SCAN", "uncertainty_of_the_calculation": {"cohesive energy": 0.09}, "values": {"cohesive energy": 3.08}, "minus_measured": {"cohesive energy": -0.1}}]}, "without_a_value": [{"methods": ["AM05 in VASP"], "why": "It ran, and gave no value of this that we count. Its report says: Elemental S couldn't be calculated in AM05, so there is no formation energy."}]}